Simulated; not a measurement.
{"formula": "PtCu3", "space_group": "Pm-3m", "property": "formation and cohesive energy", "units": {"formation energy": "eV per atom", "cohesive energy": "eV per atom"}, "notes": ["A measured enthalpy of formation is usually for about 298 K, and from the elements in their standard states. It includes zero-point motion and the heat that the compound and its elements take up from 0 K, which a calculated formation energy leaves out.", "The starting structure is a calculated one from the Materials Project, with 4 atoms in the primitive cell.", "A method without structure_from relaxed the crystal itself. Its time sums all of its runs on this crystal, with any search of magnetic orders. A method with structure_from starts from that ground state, whose runs its time leaves out, and so does one with relaxed_again_from, which then relaxes the crystal by its own method. Runs on elements and free atoms, which many crystals share, are mostly left out too. Machines differ, so like runs' times can differ severalfold. K-points are counted before symmetry."], "measured": [{"quantity": "enthalpy of formation", "value": -0.112, "conditions": "taken here to be of the form with space group Pm-3m", "source": "quoted by Abe et al., Journal of Phase Equilibria and Diffusion, 2006"}, {"quantity": "cohesive energy", "value": 4.2, "conditions": "as an enthalpy, which we made from the first enthalpy of formation above and the elements' measured enthalpies of atomisation at 298 K", "source": "for the elements, Li, A Compendium of Geochemistry, 2000, Table I-2, mostly from the NBS tables of 1982; Cox et al., CODATA Key Values for Thermodynamics, 1989", "remark": "Vibrations, and the free atoms' spin–orbit coupling, usually put such a value below the cohesive energy that is calculated without them, most of all with light or with heavy elements."}], "calculated": {"learned potentials": [{"method": "MACE-MPA-0 (a learned potential that was trained on PBE), at its own relaxed structure and not DFT's", "program": "UPET 0.3.1; MACE 0.3.16; ASE 3.30", "values": {"formation energy": -0.139}, "minus_measured": {"formation energy": -0.027}, "vCPU_hours": 0.62, "longest_run": "The learned potentials MACE-MPA-0, PET-MAD, PET-OMat and PET-OMATPES, relaxation in each (20 atoms): 49 s on 4 vCPUs (AMD EPYC)", "time_is_shared_with": ["PET-MAD", "PET-OMATPES", "PET-OMat"]}, {"method": "PET-MAD (a learned potential that was trained on r²SCAN), at its own relaxed structure and not DFT's", "program": "UPET 0.3.1; MACE 0.3.16; ASE 3.30", "values": {"formation energy": -0.159}, "minus_measured": {"formation energy": -0.047}, "vCPU_hours": 0.62, "longest_run": "The learned potentials MACE-MPA-0, PET-MAD, PET-OMat and PET-OMATPES, relaxation in each (20 atoms): 49 s on 4 vCPUs (AMD EPYC)", "time_is_shared_with": ["PET-OMATPES", "PET-OMat", "MACE-MPA-0"]}, {"method": "PET-OMat (a learned potential that was trained on PBE), at its own relaxed structure and not DFT's", "program": "UPET 0.3.1; MACE 0.3.16; ASE 3.30", "values": {"formation energy": -0.145}, "minus_measured": {"formation energy": -0.033}, "vCPU_hours": 0.62, "longest_run": "The learned potentials MACE-MPA-0, PET-MAD, PET-OMat and PET-OMATPES, relaxation in each (20 atoms): 49 s on 4 vCPUs (AMD EPYC)", "time_is_shared_with": ["PET-MAD", "PET-OMATPES", "MACE-MPA-0"]}, {"method": "PET-OMATPES (a learned potential that was trained on r²SCAN), at its own relaxed structure and not DFT's", "program": "UPET 0.3.1; MACE 0.3.16; ASE 3.30", "values": {"formation energy": -0.165}, "minus_measured": {"formation energy": -0.053}, "vCPU_hours": 0.62, "longest_run": "The learned potentials MACE-MPA-0, PET-MAD, PET-OMat and PET-OMATPES, relaxation in each (20 atoms): 49 s on 4 vCPUs (AMD EPYC)", "time_is_shared_with": ["PET-MAD", "PET-OMat", "MACE-MPA-0"]}], "the local density approximation": [{"method": "LDA", "program": "our DFT code", "notes": ["Its PAW files were made for PBE, and in tests two programs' LDA formation energies typically differed by 0.01 eV per atom, and by 0.02 in oxides."], "values": {"formation energy": -0.128}, "minus_measured": {"formation energy": -0.016}, "vCPU_hours": 0.031, "longest_run": "Our DFT code, LDA relaxation (4 atoms, 4,394 k-points, 4 steps): 6 s on 4 vCPUs (AMD EPYC)"}], "GGAs": [{"method": "AM05", "program": "VASP 6.6.1", "values": {"formation energy": -0.132}, "minus_measured": {"formation energy": -0.02}}, {"method": "BLYP", "program": "our DFT code", "values": {"formation energy": -0.153}, "minus_measured": {"formation energy": -0.041}, "vCPU_hours": 0.037, "longest_run": "Our DFT code, BLYP relaxation (4 atoms, 4,000 k-points, 4 steps): 7 s on 4 vCPUs (AMD EPYC)"}, {"method": "PBE", "program": "VASP 6.6.1", "values": {"formation energy": -0.139}, "minus_measured": {"formation energy": -0.027}}, {"method": "PBE", "program": "our DFT code", "values": {"formation energy": -0.135}, "minus_measured": {"formation energy": -0.023}, "vCPU_hours": 0.037, "longest_run": "Our DFT code, PBE relaxation (4 atoms, 4,394 k-points, 4 steps): 8 s on 4 vCPUs (AMD EPYC)"}, {"method": "PBEsol", "program": "our DFT code", "values": {"formation energy": -0.129}, "minus_measured": {"formation energy": -0.017}, "vCPU_hours": 0.032, "longest_run": "Our DFT code, PBEsol relaxation (4 atoms, 4,394 k-points, 5 steps): 9 s on 4 vCPUs (AMD EPYC)"}, {"method": "PBEsol", "program": "VASP 6.6.1", "values": {"formation energy": -0.133}, "minus_measured": {"formation energy": -0.021}}, {"method": "revPBE", "program": "our DFT code", "values": {"formation energy": -0.139}, "minus_measured": {"formation energy": -0.027}, "vCPU_hours": 0.038, "longest_run": "Our DFT code, revPBE relaxation (4 atoms, 4,000 k-points, 4 steps): 8 s on 4 vCPUs (AMD EPYC)"}, {"method": "RPBE", "program": "our DFT code", "values": {"formation energy": -0.142}, "minus_measured": {"formation energy": -0.03}, "vCPU_hours": 0.037, "longest_run": "Our DFT code, RPBE relaxation (4 atoms, 4,000 k-points, 4 steps): 8 s on 4 vCPUs (AMD EPYC)"}], "GGAs with dispersion forces": [{"method": "BEEF-vdW", "program": "VASP 6.6.1", "values": {"formation energy": -0.135}, "minus_measured": {"formation energy": -0.023}, "notes_on_the_results": {"notes": ["Its formation energy is from fcc Pt (space group Fm-3m, ferromagnetic in BEEF-vdW, unlike the real metal) and fcc Cu (space group Fm-3m)."]}}, {"method": "optB86b-vdW", "program": "VASP 6.6.1", "values": {"formation energy": -0.137}, "minus_measured": {"formation energy": -0.025}}, {"method": "optB88-vdW", "program": "VASP 6.6.1", "values": {"formation energy": -0.144}, "minus_measured": {"formation energy": -0.032}}, {"method": "PBE+D3", "program": "our DFT code", "values": {"formation energy": -0.127}, "minus_measured": {"formation energy": -0.015}, "vCPU_hours": 0.034, "longest_run": "Our DFT code, PBE+D3 relaxation (4 atoms, 4,394 k-points, 4 steps): 7 s on 4 vCPUs (AMD EPYC)"}, {"method": "rev-vdW-DF2", "program": "VASP 6.6.1", "values": {"formation energy": -0.136}, "minus_measured": {"formation energy": -0.024}}, {"method": "revPBE+D3", "program": "our DFT code", "values": {"formation energy": -0.121}, "minus_measured": {"formation energy": -0.009}, "vCPU_hours": 0.036, "longest_run": "Our DFT code, revPBE+D3 relaxation (4 atoms, 4,394 k-points, 4 steps): 7 s on 4 vCPUs (AMD EPYC)"}, {"method": "rVV10", "program": "VASP 6.6.1", "values": {"formation energy": -0.127}, "minus_measured": {"formation energy": -0.015}}, {"method": "vdW-DF-cx", "program": "VASP 6.6.1", "values": {"formation energy": -0.134}, "minus_measured": {"formation energy": -0.022}}, {"method": "vdW-DF2", "program": "VASP 6.6.1", "values": {"formation energy": -0.142}, "minus_measured": {"formation energy": -0.03}}, {"method": "vdW-DF3-opt2", "program": "VASP 6.6.1", "values": {"formation energy": -0.135}, "minus_measured": {"formation energy": -0.023}}, {"method": "BEEF-vdW, with its ensemble's spread", "program": "VASP 6.6.1", "relaxed_again_from": "r²SCAN", "uncertainty_of_the_calculation": {"formation energy": 0.03}, "values": {"formation energy": -0.135}, "minus_measured": {"formation energy": -0.023}}], "meta-GGAs": [{"method": "LAK", "program": "VASP 6.6.1", "notes": ["Its formation energy is from fcc Pt (space group Fm-3m, ferromagnetic in LAK, unlike the real metal) and fcc Cu (space group Fm-3m)."], "values": {"formation energy": -0.176}, "minus_measured": {"formation energy": -0.064}}, {"method": "MS2", "program": "VASP 6.6.1", "values": {"formation energy": -0.134}, "minus_measured": {"formation energy": -0.022}}, {"method": "OFR2", "program": "VASP 6.6.1", "notes": ["In our tests this functional took one or more elements, which it isn't run on, to energies that seem too low by over 0.1 eV per atom. A compound could do the same."], "values": {"formation energy": -0.146}, "minus_measured": {"formation energy": -0.034}}, {"method": "revTPSS", "program": "VASP 6.6.1", "notes": ["In our tests this functional took one or more elements, which it isn't run on, to energies that seem too low by over 0.1 eV per atom. A compound could do the same."], "values": {"formation energy": -0.129}, "minus_measured": {"formation energy": -0.017}}, {"method": "r²SCAN", "program": "our DFT code", "values": {"formation energy": -0.158, "cohesive energy": 4.5}, "minus_measured": {"formation energy": -0.046, "cohesive energy": 0.3}, "vCPU_hours": 0.071, "longest_run": "Our DFT code, r²SCAN relaxation (4 atoms, 4,394 k-points, 2 steps): 18 s on 4 vCPUs (Intel Xeon Platinum 8259CL)"}, {"method": "r²SCAN", "program": "VASP 6.6.1", "values": {"formation energy": -0.161, "cohesive energy": 4.49}, "minus_measured": {"formation energy": -0.049, "cohesive energy": 0.29}}, {"method": "r²SCAN", "program": "ABINIT 10.8.3", "values": {"formation energy": -0.159}, "minus_measured": {"formation energy": -0.047}}, {"method": "r²SCAN+D3", "program": "our DFT code", "values": {"formation energy": -0.153}, "minus_measured": {"formation energy": -0.041}, "vCPU_hours": 0.043, "longest_run": "Our DFT code, r²SCAN+D3 relaxation (4 atoms, 4,394 k-points, 5 steps): 11 s on 4 vCPUs (AMD EPYC)"}, {"method": "r²SCAN+D4", "program": "our DFT code", "values": {"formation energy": -0.151}, "minus_measured": {"formation energy": -0.039}, "vCPU_hours": 0.043, "longest_run": "Our DFT code, r²SCAN+D4 relaxation (4 atoms, 4,394 k-points, 5 steps): 11 s on 4 vCPUs (AMD EPYC)"}, {"method": "r²SCAN+rVV10", "program": "our DFT code", "values": {"formation energy": -0.152, "cohesive energy": 4.78}, "minus_measured": {"formation energy": -0.04, "cohesive energy": 0.58}, "vCPU_hours": 0.066, "longest_run": "Our DFT code, r²SCAN+rVV10 relaxation (4 atoms, 4,394 k-points, 5 steps): 7 s on 16 vCPUs (AMD EPYC)"}, {"method": "r²SCAN-L", "program": "VASP 6.6.1", "notes": ["In our tests this functional took one or more elements, which it isn't run on, to energies that seem too low by over 0.1 eV per atom. A compound could do the same."], "values": {"formation energy": -0.15}, "minus_measured": {"formation energy": -0.038}}, {"method": "SCAN", "program": "VASP 6.6.1", "notes": ["Its formation energy is from fcc Pt (space group Fm-3m, ferromagnetic in SCAN, unlike the real metal) and fcc Cu (space group Fm-3m)."], "values": {"formation energy": -0.179}, "minus_measured": {"formation energy": -0.067}}, {"method": "r²SCAN+rVV10, corrected for spin–orbit coupling", "program": "our DFT code", "structure_from": "r²SCAN+rVV10", "spin_orbit_shift_from": {"formation energy": "r²SCAN+rVV10+SOC in our DFT code", "cohesive energy": "r²SCAN+rVV10+SOC in our DFT code"}, "values": {"formation energy": -0.141, "cohesive energy": 4.64}, "minus_measured": {"formation energy": -0.029, "cohesive energy": 0.44}, "vCPU_hours": 0.053, "longest_run": "Our DFT code, r²SCAN+rVV10+SOC single point with density of states (4 atoms, 2,916 k-points): 12 s on 16 vCPUs (Intel Xeon)"}, {"method": "r²SCAN, corrected for spin–orbit coupling", "program": "our DFT code", "structure_from": "r²SCAN", "spin_orbit_shift_from": {"formation energy": "r²SCAN+SOC in our DFT code", "cohesive energy": "r²SCAN+SOC in our DFT code"}, "values": {"formation energy": -0.147, "cohesive energy": 4.35}, "minus_measured": {"formation energy": -0.035, "cohesive energy": 0.15}, "vCPU_hours": 0.08, "longest_run": "Our DFT code, r²SCAN+SOC single point with density of states (4 atoms, 2,916 k-points): 72 s on 4 vCPUs (AMD EPYC 7R43)"}], "hybrid functionals": [{"method": "B3LYP", "program": "our DFT code", "values": {"formation energy": -0.197}, "minus_measured": {"formation energy": -0.085}, "vCPU_hours": 2.1, "longest_run": "Our DFT code, B3LYP single point (4 atoms, 500 k-points, spin-polarised): 3.0 min on 16 vCPUs (AMD EPYC)", "notes_on_the_results": {"notes": ["Its formation energy is from fcc Pt (space group Fm-3m, ferromagnetic in the lowest state that our search found in B3LYP, unlike the real metal) and fcc Cu (space group Fm-3m)."]}}, {"method": "HSE06", "program": "our DFT code", "notes": ["Its formation energy is from fcc Pt (space group Fm-3m, ferromagnetic in the lowest state that our search found in HSE06, unlike the real metal; the moments lower it by about 40 meV per atom) and fcc Cu (space group Fm-3m)."], "values": {"formation energy": -0.176}, "minus_measured": {"formation energy": -0.064}, "vCPU_hours": 1.4, "longest_run": "Our DFT code, HSE06 single point (4 atoms, 500 k-points, spin-polarised): 1.8 min on 16 vCPUs (Intel Xeon)"}, {"method": "HSE06+D3", "program": "our DFT code", "values": {"formation energy": -0.169}, "minus_measured": {"formation energy": -0.057}, "vCPU_hours": 1.1, "longest_run": "Our DFT code, HSE06+D3 relaxation (4 atoms, 500 k-points, 4 steps): 94 s on 16 vCPUs (AMD EPYC)", "notes_on_the_results": {"notes": ["Its formation energy is from fcc Pt (space group Fm-3m, ferromagnetic in the lowest state that our search found in HSE06+D3, unlike the real metal; the moments lower it by about 40 meV per atom) and fcc Cu (space group Fm-3m)."]}}, {"method": "HSEsol", "program": "our DFT code", "values": {"formation energy": -0.173}, "minus_measured": {"formation energy": -0.061}, "vCPU_hours": 1.0, "longest_run": "Our DFT code, HSEsol relaxation (4 atoms, 500 k-points, 4 steps): 89 s on 16 vCPUs (Intel Xeon)", "notes_on_the_results": {"notes": ["Its formation energy is from fcc Pt (space group Fm-3m, ferromagnetic in the lowest state that our search found in HSEsol, unlike the real metal) and fcc Cu (space group Fm-3m)."]}}, {"method": "PBE0", "program": "our DFT code", "values": {}, "minus_measured": {}, "vCPU_hours": 1.5, "longest_run": "Our DFT code, PBE0 single point (4 atoms, 500 k-points, spin-polarised): 1.9 min on 16 vCPUs (Intel Xeon)"}, {"method": "r²SCAN0", "program": "our DFT code", "values": {}, "minus_measured": {}, "vCPU_hours": 1.5, "longest_run": "Our DFT code, r²SCAN0 single point (4 atoms, 500 k-points, spin-polarised): 1.9 min on 16 vCPUs (AMD EPYC)"}, {"method": "r²SCANh", "program": "our DFT code", "values": {"formation energy": -0.178}, "minus_measured": {"formation energy": -0.066}, "vCPU_hours": 1.1, "longest_run": "Our DFT code, r²SCANh relaxation (4 atoms, 500 k-points, 3 steps): 87 s on 16 vCPUs (AMD EPYC)", "notes_on_the_results": {"notes": ["Its formation energy is from fcc Pt (space group Fm-3m, ferromagnetic in the lowest state that our search found in r²SCANh, unlike the real metal) and fcc Cu (space group Fm-3m)."]}}, {"method": "HSE06, corrected for spin–orbit coupling", "program": "our DFT code", "structure_from": "HSE06", "spin_orbit_shift_from": {"formation energy": "r²SCAN+SOC in our DFT code"}, "notes": ["Its formation energy is from fcc Pt (space group Fm-3m, ferromagnetic in the lowest state that our search found in HSE06, unlike the real metal; the moments lower it by about 40 meV per atom) and fcc Cu (space group Fm-3m)."], "values": {"formation energy": -0.165}, "minus_measured": {"formation energy": -0.053}, "vCPU_hours": 0.067, "longest_run": "Our DFT code, r²SCAN+SOC single point with density of states (4 atoms, 2,916 k-points): 15 s on 16 vCPUs (AMD EPYC)"}], "the RPA": [{"method": "RPA", "program": "VASP 6.6.1", "structure_from": "r²SCAN", "uncertainty_of_the_calculation": {"formation energy": 0.03, "cohesive energy": 0.11}, "notes": ["The RPA's orbitals, r²SCAN's and not PBEsol's, were chosen here partly because they matched measured energies and volumes slightly better, in tests that may have included this crystal."], "values": {"formation energy": -0.17, "cohesive energy": 4.01}, "minus_measured": {"formation energy": -0.06, "cohesive energy": -0.19}}]}, "without_a_value": [{"methods": ["AFQMC on cohesion, on r²SCAN in our DFT code"], "why": "Our set-up doesn't run it: As it's set up here, AFQMC walks closed shells at one k-point, so it takes only an insulator without moments, and this crystal isn't one."}, {"methods": ["diffusion Monte Carlo on cohesion, on r²SCAN in our DFT code"], "why": "Our set-up doesn't run it: As it's set up here, diffusion Monte Carlo takes only an insulator without moments, and this crystal isn't one."}]}